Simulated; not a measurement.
{"formula": "PbSe", "space_group": "Fm-3m", "property": "sound and Debye temperature", "units": {"Debye temperature": "K"}, "notes": ["The starting structure is a measured one from the Crystallography Open Database, with 2 atoms in the primitive cell.", "A method without structure_from relaxed the crystal itself. Its time sums all of its runs on this crystal, with any search of magnetic orders. A method with structure_from starts from that ground state, whose runs its time leaves out, and so does one with relaxed_again_from, which then relaxes the crystal by its own method. Runs on elements and free atoms, which many crystals share, are mostly left out too. Machines differ, so like runs' times can differ severalfold. K-points are counted before symmetry."], "measured": [{"quantity": "Debye temperature", "value": 153, "conditions": "roughly, from the low-temperature heat capacity, on a polycrystal", "source": "Pan et al., arXiv:1604.03822, 2016"}], "calculated": {"hybrid functionals": [{"method": "B3LYP, from the polycrystal's moduli", "program": "dft", "structure_from": "B3LYP", "calculation": "small strains in a hybrid", "notes": ["The DFT code strained the relaxed crystal in B3LYP. Its stresses are corrected for a coarse k-mesh by runs of r²SCAN."], "values": {"Debye temperature": 199}, "minus_measured": {"Debye temperature": 46}, "vCPU_hours": 0.11, "longest_run": "B3LYP relaxation in a fixed cell for the elastic constants (2 atoms, 5×5×5 k-mesh, 1 step): 11 s on 16 vCPUs (AMD EPYC)"}, {"method": "HSE06+D3, from the polycrystal's moduli", "program": "dft", "structure_from": "HSE06+D3", "calculation": "small strains in HSE06", "notes": ["The DFT code strained the relaxed crystal in HSE06+D3. Its stresses are corrected for a coarse k-mesh by runs of r²SCAN+rVV10."], "values": {"Debye temperature": 216}, "minus_measured": {"Debye temperature": 63}, "vCPU_hours": 0.31, "longest_run": "r²SCAN+rVV10 relaxation in a fixed cell for the elastic constants (2 atoms, 19×19×19 k-mesh, 1 step): 36 s on 16 vCPUs (Intel Xeon)"}, {"method": "HSE06, from the polycrystal's moduli", "program": "dft", "structure_from": "HSE06", "calculation": "small strains in HSE06", "notes": ["The DFT code strained the relaxed crystal in HSE06. Its stresses are corrected for a coarse k-mesh by runs of r²SCAN."], "values": {"Debye temperature": 207}, "minus_measured": {"Debye temperature": 54}, "vCPU_hours": 0.22, "longest_run": "HSE06 relaxation in a fixed cell for the elastic constants (2 atoms, 5×5×5 k-mesh, 1 step): 33 s on 16 vCPUs (Intel Xeon)"}, {"method": "HSEsol, from the polycrystal's moduli", "program": "dft", "structure_from": "HSEsol", "calculation": "small strains in a hybrid", "notes": ["The DFT code strained the relaxed crystal in HSEsol. Its stresses are corrected for a coarse k-mesh by runs of r²SCAN."], "values": {"Debye temperature": 213}, "minus_measured": {"Debye temperature": 60}, "vCPU_hours": 0.094, "longest_run": "HSEsol relaxation in a fixed cell for the elastic constants (2 atoms, 5×5×5 k-mesh, 1 step): 8 s on 16 vCPUs (Intel Xeon)"}, {"method": "PBE0, from the polycrystal's moduli", "program": "dft", "structure_from": "PBE0", "calculation": "small strains in a hybrid", "notes": ["The DFT code strained the relaxed crystal in PBE0. Its stresses are corrected for a coarse k-mesh by runs of r²SCAN."], "values": {"Debye temperature": 207}, "minus_measured": {"Debye temperature": 54}, "vCPU_hours": 0.086, "longest_run": "r²SCAN relaxation in a fixed cell for the elastic constants (2 atoms, 1,024 k-points, 1 step): 9 s on 4 vCPUs (AMD EPYC)"}, {"method": "r²SCAN0, from the polycrystal's moduli", "program": "dft", "structure_from": "r²SCAN0", "calculation": "small strains in a hybrid", "notes": ["The DFT code strained the relaxed crystal in r²SCAN0. Its stresses are corrected for a coarse k-mesh by runs of r²SCAN."], "values": {"Debye temperature": 211}, "minus_measured": {"Debye temperature": 58}, "vCPU_hours": 0.2, "longest_run": "r²SCAN0 relaxation in a fixed cell for the elastic constants (2 atoms, 5×5×5 k-mesh, 1 step): 20 s on 16 vCPUs (Intel Xeon)"}, {"method": "r²SCANh, from the polycrystal's moduli", "program": "dft", "structure_from": "r²SCANh", "calculation": "small strains in a hybrid", "notes": ["The DFT code strained the relaxed crystal in r²SCANh. Its stresses are corrected for a coarse k-mesh by runs of r²SCAN."], "values": {"Debye temperature": 208}, "minus_measured": {"Debye temperature": 55}, "vCPU_hours": 0.12, "longest_run": "r²SCANh relaxation in a fixed cell for the elastic constants (2 atoms, 5×5×5 k-mesh, 1 step): 10 s on 16 vCPUs (AMD EPYC)"}]}}